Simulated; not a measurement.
{"formula": "CoGa3", "space_group": "P4_2/mnm", "property": "cell", "units": {"volume": "Å³ per atom", "a": "Å", "c": "Å"}, "notes": ["The measured volume is a single paper's, mostly at room temperature, and other papers' can differ from it by 1 or 2%.", "A calculated cell leaves out zero-point and thermal expansion, unless its method names them.", "The starting structure is a measured one from the Crystallography Open Database, with 16 atoms in the primitive cell.", "Each ground state has the lowest of a few collinear magnetic orders, which needn't be the real crystal's.", "A method without structure_from relaxed the crystal itself. Its time sums all of its runs on this crystal, with any search of magnetic orders. A method with structure_from starts from that ground state, whose runs its time leaves out, and so does one with relaxed_again_from, which then relaxes the crystal by its own method. Runs on elements and free atoms, which many crystals share, are mostly left out too. Machines differ, so like runs' times can differ severalfold. K-points are counted before symmetry."], "measured": [{"quantity": "volume", "value": 15.6, "conditions": "at an unlisted temperature", "source": "Journal of Solid State Chemistry 164, 100, 2002; COD 1536084"}, {"quantity": "a", "value": 6.23, "conditions": "at an unlisted temperature", "source": "Journal of Solid State Chemistry 164, 100, 2002; COD 1536084"}, {"quantity": "c", "value": 6.431, "conditions": "at an unlisted temperature", "source": "Journal of Solid State Chemistry 164, 100, 2002; COD 1536084"}], "calculated": {"learned potentials": [{"method": "MACE-MPA-0 (a learned potential that was trained on PBE), at its own relaxed structure and not DFT's", "program": "UPET 0.3.1; MACE 0.3.16; ASE 3.30", "calculation": "a look by learned potentials", "values": {"volume": 15.65}, "minus_measured": {"volume": 0.05}, "vCPU_hours": 0.33, "longest_run": "The learned potentials MACE-MPA-0, PET-MAD, PET-OMat and PET-OMATPES, relaxation in each (38 atoms): 48 s on 4 vCPUs (Intel Xeon)", "time_is_shared_with": ["PET-OMATPES", "PET-OMat"]}, {"method": "PET-OMat (a learned potential that was trained on PBE), at its own relaxed structure and not DFT's", "program": "UPET 0.3.1; MACE 0.3.16; ASE 3.30", "calculation": "a look by learned potentials", "values": {"volume": 15.97}, "minus_measured": {"volume": 0.37}, "vCPU_hours": 0.33, "longest_run": "The learned potentials MACE-MPA-0, PET-MAD, PET-OMat and PET-OMATPES, relaxation in each (38 atoms): 48 s on 4 vCPUs (Intel Xeon)", "time_is_shared_with": ["PET-OMATPES", "MACE-MPA-0"]}, {"method": "PET-OMATPES (a learned potential that was trained on r²SCAN), at its own relaxed structure and not DFT's", "program": "UPET 0.3.1; MACE 0.3.16; ASE 3.30", "calculation": "a look by learned potentials", "values": {"volume": 15.31}, "minus_measured": {"volume": -0.29}, "vCPU_hours": 0.33, "longest_run": "The learned potentials MACE-MPA-0, PET-MAD, PET-OMat and PET-OMATPES, relaxation in each (38 atoms): 48 s on 4 vCPUs (Intel Xeon)", "time_is_shared_with": ["PET-OMat", "MACE-MPA-0"]}], "the local density approximation": [{"method": "LDA", "program": "our DFT code", "values": {"volume": 14.65, "a": 6.102, "c": 6.294}, "minus_measured": {"volume": -0.95, "a": -0.128, "c": -0.137}, "volume_above_measured_percent": -6.1, "magnetic_order": "none", "vCPU_hours": 0.39, "longest_run": "Our DFT code, LDA single point (16 atoms, 128 k-points, spin-polarised, light settings): 37 s on 4 vCPUs (AMD EPYC)"}], "GGAs": [{"method": "AM05", "program": "VASP 6.6.1", "values": {"volume": 15.08, "a": 6.166, "c": 6.348}, "minus_measured": {"volume": -0.52, "a": -0.064, "c": -0.083}, "volume_above_measured_percent": -3.3, "magnetic_order": "none"}, {"method": "BLYP", "program": "our DFT code", "values": {"volume": 17.03, "a": 6.377, "c": 6.7}, "minus_measured": {"volume": 1.43, "a": 0.147, "c": 0.269}, "volume_above_measured_percent": 9.2, "magnetic_order": "none", "vCPU_hours": 0.54, "longest_run": "Our DFT code, BLYP single point (16 atoms, 128 k-points, spin-polarised, light settings): 70 s on 4 vCPUs (AMD EPYC)"}, {"method": "PBE", "program": "VASP 6.6.1", "values": {"volume": 15.91, "a": 6.266, "c": 6.481}, "minus_measured": {"volume": 0.31, "a": 0.036, "c": 0.05}, "volume_above_measured_percent": 2.0, "magnetic_order": "none"}, {"method": "PBE", "program": "our DFT code", "values": {"volume": 15.88, "a": 6.261, "c": 6.483}, "minus_measured": {"volume": 0.28, "a": 0.031, "c": 0.052}, "volume_above_measured_percent": 1.8, "magnetic_order": "none", "vCPU_hours": 0.56, "longest_run": "Our DFT code, PBE single point (32 atoms, 4×4×4 k-mesh, spin-polarised, light settings): 77 s on 4 vCPUs (AMD EPYC)"}, {"method": "PBEsol", "program": "our DFT code", "values": {"volume": 15.13, "a": 6.168, "c": 6.362}, "minus_measured": {"volume": -0.47, "a": -0.062, "c": -0.069}, "volume_above_measured_percent": -3.0, "magnetic_order": "none", "vCPU_hours": 0.56, "longest_run": "Our DFT code, PBEsol single point with band energies (16 atoms, 192 k-points, bands at 295 k-points): 40 s on 16 vCPUs (Intel Xeon)"}, {"method": "PBEsol", "program": "VASP 6.6.1", "values": {"volume": 15.16, "a": 6.173, "c": 6.366}, "minus_measured": {"volume": -0.44, "a": -0.057, "c": -0.065}, "volume_above_measured_percent": -2.8, "magnetic_order": "none"}, {"method": "revPBE", "program": "our DFT code", "values": {"volume": 16.21, "a": 6.301, "c": 6.533}, "minus_measured": {"volume": 0.61, "a": 0.071, "c": 0.102}, "volume_above_measured_percent": 3.9, "magnetic_order": "none", "vCPU_hours": 0.64, "longest_run": "Our DFT code, revPBE single point (32 atoms, 4×4×4 k-mesh, spin-polarised, light settings): 81 s on 4 vCPUs (AMD EPYC)"}, {"method": "RPBE", "program": "our DFT code", "values": {"volume": 16.34, "a": 6.317, "c": 6.551}, "minus_measured": {"volume": 0.74, "a": 0.087, "c": 0.12}, "volume_above_measured_percent": 4.8, "magnetic_order": "none", "vCPU_hours": 0.58, "longest_run": "Our DFT code, RPBE single point (16 atoms, 320 k-points): 40 s on 4 vCPUs (AMD EPYC)"}], "GGAs with dispersion forces": [{"method": "BEEF-vdW", "program": "VASP 6.6.1", "values": {"volume": 16.26, "a": 6.31, "c": 6.532}, "minus_measured": {"volume": 0.66, "a": 0.08, "c": 0.101}, "volume_above_measured_percent": 4.2, "magnetic_order": "none"}, {"method": "optB86b-vdW", "program": "VASP 6.6.1", "values": {"volume": 15.57, "a": 6.224, "c": 6.43}, "minus_measured": {"volume": -0.03, "a": -0.006, "c": -0.001}, "volume_above_measured_percent": -0.2, "magnetic_order": "none"}, {"method": "optB88-vdW", "program": "VASP 6.6.1", "values": {"volume": 15.95, "a": 6.265, "c": 6.501}, "minus_measured": {"volume": 0.35, "a": 0.035, "c": 0.07}, "volume_above_measured_percent": 2.2, "magnetic_order": "none"}, {"method": "PBE+D3", "program": "our DFT code", "values": {"volume": 15.32, "a": 6.199, "c": 6.377}, "minus_measured": {"volume": -0.28, "a": -0.031, "c": -0.054}, "volume_above_measured_percent": -1.8, "magnetic_order": "none", "vCPU_hours": 0.65, "longest_run": "Our DFT code, PBE+D3 single point (32 atoms, 4×4×4 k-mesh, spin-polarised, light settings): 75 s on 4 vCPUs (AMD EPYC)"}, {"method": "rev-vdW-DF2", "program": "VASP 6.6.1", "values": {"volume": 15.66, "a": 6.234, "c": 6.448}, "minus_measured": {"volume": 0.06, "a": 0.004, "c": 0.017}, "volume_above_measured_percent": 0.4, "magnetic_order": "none"}, {"method": "revPBE+D3", "program": "our DFT code", "values": {"volume": 15.12, "a": 6.184, "c": 6.328}, "minus_measured": {"volume": -0.48, "a": -0.046, "c": -0.103}, "volume_above_measured_percent": -3.1, "magnetic_order": "none", "vCPU_hours": 0.45, "longest_run": "Our DFT code, revPBE+D3 single point (16 atoms, 128 k-points, spin-polarised, light settings): 60 s on 4 vCPUs (AMD EPYC)"}, {"method": "rVV10", "program": "VASP 6.6.1", "values": {"volume": 16.31, "a": 6.315, "c": 6.546}, "minus_measured": {"volume": 0.71, "a": 0.085, "c": 0.115}, "volume_above_measured_percent": 4.6, "magnetic_order": "none"}, {"method": "vdW-DF-cx", "program": "VASP 6.6.1", "values": {"volume": 15.31, "a": 6.193, "c": 6.388}, "minus_measured": {"volume": -0.29, "a": -0.037, "c": -0.043}, "volume_above_measured_percent": -1.8, "magnetic_order": "none"}, {"method": "vdW-DF2", "program": "VASP 6.6.1", "values": {"volume": 17.95, "a": 6.487, "c": 6.824}, "minus_measured": {"volume": 2.35, "a": 0.257, "c": 0.393}, "volume_above_measured_percent": 15.0, "magnetic_order": "none"}, {"method": "vdW-DF3-opt2", "program": "VASP 6.6.1", "values": {"volume": 15.61, "a": 6.229, "c": 6.436}, "minus_measured": {"volume": 0.01, "a": -0.001, "c": 0.005}, "volume_above_measured_percent": 0.0, "magnetic_order": "none"}], "meta-GGAs": [{"method": "LAK", "program": "VASP 6.6.1", "values": {"volume": 16.43, "a": 6.31, "c": 6.604}, "minus_measured": {"volume": 0.83, "a": 0.08, "c": 0.173}, "volume_above_measured_percent": 5.3, "magnetic_order": "ferromagnetic"}, {"method": "MS2", "program": "VASP 6.6.1", "values": {"volume": 15.14, "a": 6.167, "c": 6.367}, "minus_measured": {"volume": -0.46, "a": -0.063, "c": -0.064}, "volume_above_measured_percent": -3.0, "magnetic_order": "none"}, {"method": "OFR2", "program": "VASP 6.6.1", "values": {"volume": 15.13, "a": 6.162, "c": 6.377}, "minus_measured": {"volume": -0.47, "a": -0.068, "c": -0.054}, "volume_above_measured_percent": -3.0, "magnetic_order": "none"}, {"method": "revTPSS", "program": "VASP 6.6.1", "values": {"volume": 15.04, "a": 6.164, "c": 6.331}, "minus_measured": {"volume": -0.56, "a": -0.066, "c": -0.1}, "volume_above_measured_percent": -3.6, "magnetic_order": "none"}, {"method": "r²SCAN", "program": "our DFT code", "values": {"volume": 15.28, "a": 6.179, "c": 6.404}, "minus_measured": {"volume": -0.32, "a": -0.051, "c": -0.027}, "volume_above_measured_percent": -2.0, "magnetic_order": "none", "vCPU_hours": 0.84, "longest_run": "Our DFT code, r²SCAN single point (32 atoms, 4×4×4 k-mesh, spin-polarised, light settings): 30 s on 16 vCPUs (AMD EPYC)"}, {"method": "r²SCAN", "program": "VASP 6.6.1", "values": {"volume": 15.27, "a": 6.178, "c": 6.4}, "minus_measured": {"volume": -0.33, "a": -0.052, "c": -0.031}, "volume_above_measured_percent": -2.1, "magnetic_order": "none"}, {"method": "r²SCAN", "program": "ABINIT 10.8.3", "values": {"volume": 15.32, "a": 6.187, "c": 6.404}, "minus_measured": {"volume": -0.28, "a": -0.043, "c": -0.027}, "volume_above_measured_percent": -1.8, "magnetic_order": "none"}, {"method": "r²SCAN+D3", "program": "our DFT code", "values": {"volume": 15.04, "a": 6.153, "c": 6.357}, "minus_measured": {"volume": -0.56, "a": -0.077, "c": -0.074}, "volume_above_measured_percent": -3.6, "magnetic_order": "none", "vCPU_hours": 1.0, "longest_run": "Our DFT code, r²SCAN+D3 single point with band energies (16 atoms, 192 k-points, bands at 294 k-points): 72 s on 16 vCPUs (AMD EPYC)"}, {"method": "r²SCAN+D4", "program": "our DFT code", "values": {"volume": 15.08, "a": 6.156, "c": 6.364}, "minus_measured": {"volume": -0.52, "a": -0.074, "c": -0.067}, "volume_above_measured_percent": -3.4, "magnetic_order": "none", "vCPU_hours": 0.79, "longest_run": "Our DFT code, r²SCAN+D4 single point (16 atoms, 128 k-points, spin-polarised, light settings): 35 s on 4 vCPUs (AMD EPYC)"}, {"method": "r²SCAN+rVV10", "program": "our DFT code", "values": {"volume": 15.12, "a": 6.162, "c": 6.368}, "minus_measured": {"volume": -0.48, "a": -0.068, "c": -0.063}, "volume_above_measured_percent": -3.1, "magnetic_order": "none", "vCPU_hours": 0.85, "longest_run": "Our DFT code, r²SCAN+rVV10 single point with band energies (16 atoms, 192 k-points, bands at 294 k-points): 41 s on 16 vCPUs (Intel Xeon)"}, {"method": "r²SCAN-L", "program": "VASP 6.6.1", "caution": "Some of these results are doubtful; see the notes after them.", "values": {"volume": 15.48, "a": 6.205, "c": 6.435}, "minus_measured": {"volume": -0.12, "a": -0.025, "c": 0.004}, "volume_above_measured_percent": -0.7, "magnetic_order": "none", "notes_on_the_results": {"notes": ["No lower state came from starting with parallel or opposed spins. But a rougher run with a net moment of 2 μB held in the primitive cell lay 24 meV per atom lower, so a state with moments probably lies lower."]}}], "hybrid functionals": [{"method": "B3LYP", "program": "our DFT code", "values": {"volume": 16.09, "a": 6.278, "c": 6.532}, "minus_measured": {"volume": 0.49, "a": 0.048, "c": 0.101}, "volume_above_measured_percent": 3.1, "magnetic_order": "none", "vCPU_hours": 4.7, "longest_run": "Our DFT code, B3LYP relaxation (16 atoms, 54 k-points, 5 steps): 8.7 min on 16 vCPUs (Intel Xeon)"}, {"method": "HSE06", "program": "our DFT code", "values": {"volume": 15.26, "a": 6.189, "c": 6.375}, "minus_measured": {"volume": -0.34, "a": -0.041, "c": -0.056}, "volume_above_measured_percent": -2.2, "magnetic_order": "none", "vCPU_hours": 4.0, "longest_run": "Our DFT code, HSE06 relaxation (16 atoms, 54 k-points, 3 steps): 3.5 min on 16 vCPUs (AMD EPYC)"}, {"method": "HSE06+D3", "program": "our DFT code", "values": {"volume": 14.59, "a": 6.115, "c": 6.242}, "minus_measured": {"volume": -1.01, "a": -0.115, "c": -0.189}, "volume_above_measured_percent": -6.5, "magnetic_order": "none", "vCPU_hours": 5.1, "longest_run": "Our DFT code, HSE06+D3 relaxation (16 atoms, 54 k-points, 4 steps): 6.4 min on 16 vCPUs (Intel Xeon)"}, {"method": "HSEsol", "program": "our DFT code", "values": {"volume": 14.78, "a": 6.13, "c": 6.294}, "minus_measured": {"volume": -0.82, "a": -0.1, "c": -0.137}, "volume_above_measured_percent": -5.2, "magnetic_order": "none", "vCPU_hours": 4.1, "longest_run": "Our DFT code, HSEsol single point (16 atoms, 54 k-points, spin-polarised): 5.3 min on 16 vCPUs (Intel Xeon)"}, {"method": "PBE0", "program": "our DFT code", "values": {"volume": 15.2, "a": 6.184, "c": 6.36}, "minus_measured": {"volume": -0.4, "a": -0.046, "c": -0.071}, "volume_above_measured_percent": -2.5, "magnetic_order": "none", "vCPU_hours": 5.1, "longest_run": "Our DFT code, PBE0 relaxation (16 atoms, 54 k-points, 4 steps): 7.5 min on 16 vCPUs (AMD EPYC)"}, {"method": "r²SCAN0", "program": "our DFT code", "values": {"volume": 15.47, "a": 6.198, "c": 6.441}, "minus_measured": {"volume": -0.13, "a": -0.032, "c": 0.01}, "volume_above_measured_percent": -0.9, "magnetic_order": "ferromagnetic", "vCPU_hours": 6.7, "longest_run": "Our DFT code, r²SCAN0 relaxation (16 atoms, 54 k-points, spin-polarised, 4 steps): 8.7 min on 16 vCPUs (AMD EPYC)"}, {"method": "r²SCANh", "program": "our DFT code", "values": {"volume": 15.1, "a": 6.163, "c": 6.361}, "minus_measured": {"volume": -0.5, "a": -0.067, "c": -0.07}, "volume_above_measured_percent": -3.2, "magnetic_order": "none", "vCPU_hours": 6.1, "longest_run": "Our DFT code, r²SCANh relaxation (16 atoms, 54 k-points, 4 steps): 6.8 min on 16 vCPUs (Intel Xeon)"}]}, "without_a_value": [{"methods": ["SCAN in VASP"], "why": "Our set-up doesn't run it."}, {"methods": ["PBE+U in our DFT code"], "why": "Our set-up doesn't run it: PBE+U's Hubbard U and elements' energies were fitted to oxides, and don't hold in an alloy."}]}